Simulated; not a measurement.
{"formula": "HgSO4", "space_group": "Pmn2_1", "property": "formation and cohesive energy", "units": {"formation energy": "eV per atom", "cohesive energy": "eV per atom"}, "notes": ["A measured enthalpy of formation is usually for about 298 K, and from the elements in their standard states. It includes zero-point motion and the heat that the compound and its elements take up from 0 K, which a calculated formation energy leaves out.", "The measured volume is a single paper's, mostly at room temperature, and other papers' can differ from it by 1 or 2%.", "The starting structure is a measured one from the Crystallography Open Database, with 12 atoms in the primitive cell.", "A method without structure_from relaxed the crystal itself. Its time sums all of its runs on this crystal, with any search of magnetic orders. A method with structure_from starts from that ground state, whose runs its time leaves out, and so does one with relaxed_again_from, which then relaxes the crystal by its own method. Runs on elements and free atoms, which many crystals share, are mostly left out too. Machines differ, so like runs' times can differ severalfold. K-points are counted before symmetry."], "measured": [{"quantity": "enthalpy of formation", "value": -1.222, "conditions": "taken here to be of the form with space group Pmn2_1", "source": "quoted by OpenStax's textbook Chemistry", "remark": "Measured enthalpies take mercury as liquid, and the calculation as solid."}, {"quantity": "cohesive energy", "value": 3.53, "conditions": "as an enthalpy, which we made from the first enthalpy of formation above and the elements' measured enthalpies of atomisation at 298 K", "source": "for the elements, Cox et al., CODATA Key Values for Thermodynamics, 1989", "remark": "Vibrations, and the free atoms' spin–orbit coupling, usually put such a value below the cohesive energy that is calculated without them, most of all with light or with heavy elements."}], "calculated": {"learned potentials": [{"method": "MACE-MPA-0 (a learned potential that was trained on PBE), at its own relaxed structure and not DFT's", "program": "UPET 0.3.1; MACE 0.3.16; ASE 3.30", "values": {"formation energy": -0.948}, "minus_measured": {"formation energy": 0.274}, "vCPU_hours": 0.81, "longest_run": "The learned potentials MACE-MPA-0, PET-MAD, PET-OMat and PET-OMATPES, relaxation in each (32 atoms): 1.9 min on 4 vCPUs (AMD EPYC)", "time_is_shared_with": ["PET-MAD", "PET-OMATPES", "PET-OMat"]}, {"method": "PET-MAD (a learned potential that was trained on r²SCAN), at its own relaxed structure and not DFT's", "program": "UPET 0.3.1; MACE 0.3.16; ASE 3.30", "values": {"formation energy": -1.134}, "minus_measured": {"formation energy": 0.088}, "vCPU_hours": 0.81, "longest_run": "The learned potentials MACE-MPA-0, PET-MAD, PET-OMat and PET-OMATPES, relaxation in each (32 atoms): 1.9 min on 4 vCPUs (AMD EPYC)", "time_is_shared_with": ["PET-OMATPES", "PET-OMat", "MACE-MPA-0"]}, {"method": "PET-OMat (a learned potential that was trained on PBE), at its own relaxed structure and not DFT's", "program": "UPET 0.3.1; MACE 0.3.16; ASE 3.30", "values": {"formation energy": -0.997}, "minus_measured": {"formation energy": 0.225}, "vCPU_hours": 0.81, "longest_run": "The learned potentials MACE-MPA-0, PET-MAD, PET-OMat and PET-OMATPES, relaxation in each (32 atoms): 1.9 min on 4 vCPUs (AMD EPYC)", "time_is_shared_with": ["PET-MAD", "PET-OMATPES", "MACE-MPA-0"]}, {"method": "PET-OMATPES (a learned potential that was trained on r²SCAN), at its own relaxed structure and not DFT's", "program": "UPET 0.3.1; MACE 0.3.16; ASE 3.30", "values": {"formation energy": -1.116}, "minus_measured": {"formation energy": 0.106}, "vCPU_hours": 0.81, "longest_run": "The learned potentials MACE-MPA-0, PET-MAD, PET-OMat and PET-OMATPES, relaxation in each (32 atoms): 1.9 min on 4 vCPUs (AMD EPYC)", "time_is_shared_with": ["PET-MAD", "PET-OMat", "MACE-MPA-0"]}], "the local density approximation": [{"method": "LDA", "program": "our DFT code", "notes": ["Its PAW files were made for PBE, and in tests two programs' LDA formation energies typically differed by 0.01 eV per atom, and by 0.02 in oxides."], "values": {"formation energy": -1.324}, "minus_measured": {"formation energy": -0.102}, "volume_above_measured_percent": -3.3, "vCPU_hours": 0.076, "longest_run": "Our DFT code, LDA single point with band energies (12 atoms, 72 k-points, bands at 103 k-points): 16 s on 4 vCPUs (AMD EPYC)"}], "GGAs": [{"method": "BLYP", "program": "our DFT code", "values": {"formation energy": -0.84}, "minus_measured": {"formation energy": 0.382}, "volume_above_measured_percent": 22.8, "vCPU_hours": 0.11, "longest_run": "Our DFT code, BLYP relaxation (12 atoms, 72 k-points, 14 steps): 24 s on 4 vCPUs (AMD EPYC)"}, {"method": "PBE", "program": "VASP 6.6.1", "values": {"formation energy": -0.985}, "minus_measured": {"formation energy": 0.237}, "volume_above_measured_percent": 10.9, "notes_on_the_results": {"notes": ["Its formation energy is from simple cubic Hg (space group Pm-3m, not its usual form), orthorhombic S₈ (space group Fddd) and O₂ molecules."]}}, {"method": "PBE", "program": "our DFT code", "values": {"formation energy": -0.984}, "minus_measured": {"formation energy": 0.238}, "volume_above_measured_percent": 11.0, "vCPU_hours": 0.13, "longest_run": "Our DFT code, PBE relaxation (12 atoms, 72 k-points, 11 steps): 27 s on 4 vCPUs (AMD EPYC)"}, {"method": "PBEsol", "program": "our DFT code", "values": {"formation energy": -1.098}, "minus_measured": {"formation energy": 0.124}, "volume_above_measured_percent": 2.0, "vCPU_hours": 0.11, "longest_run": "Our DFT code, PBEsol relaxation (12 atoms, 72 k-points, 6 steps): 14 s on 4 vCPUs (AMD EPYC)"}, {"method": "PBEsol", "program": "VASP 6.6.1", "values": {"formation energy": -1.093}, "minus_measured": {"formation energy": 0.129}, "volume_above_measured_percent": 2.0}, {"method": "revPBE", "program": "our DFT code", "caution": "Some of these results are doubtful; see the notes after them.", "values": {"formation energy": -0.829}, "minus_measured": {"formation energy": 0.393}, "volume_above_measured_percent": 47.5, "vCPU_hours": 0.11, "longest_run": "Our DFT code, revPBE relaxation (12 atoms, 72 k-points, 17 steps): 33 s on 4 vCPUs (Intel Xeon)", "notes_on_the_results": {"notes": ["Its relaxation moved far from the starting structure, so its bonding may differ from the real crystal's."]}}, {"method": "RPBE", "program": "our DFT code", "caution": "Some of these results are doubtful; see the notes after them.", "values": {"formation energy": -0.818}, "minus_measured": {"formation energy": 0.404}, "volume_above_measured_percent": 45.3, "vCPU_hours": 0.11, "longest_run": "Our DFT code, RPBE relaxation (12 atoms, 72 k-points, 17 steps): 28 s on 4 vCPUs (Intel Xeon)", "notes_on_the_results": {"notes": ["Its relaxation moved far from the starting structure, so its bonding may differ from the real crystal's.", "Its formation energy is from fcc Hg (space group Fm-3m, not its usual form), orthorhombic S₈ (space group Fddd) and O₂ molecules."]}}], "GGAs with dispersion forces": [{"method": "BEEF-vdW", "program": "VASP 6.6.1", "values": {"formation energy": -0.945}, "minus_measured": {"formation energy": 0.277}, "volume_above_measured_percent": 10.8, "notes_on_the_results": {"notes": ["Its formation energy is from fcc Hg (space group Fm-3m, not its usual form; BEEF-vdW hardly binds mercury, so this is a much expanded insulator, and not the metal), orthorhombic S₈ (space group Fddd) and O₂ molecules."]}}, {"method": "optB86b-vdW", "program": "VASP 6.6.1", "values": {"formation energy": -1.085}, "minus_measured": {"formation energy": 0.137}, "volume_above_measured_percent": 3.0}, {"method": "optB88-vdW", "program": "VASP 6.6.1", "values": {"formation energy": -1.08}, "minus_measured": {"formation energy": 0.142}, "volume_above_measured_percent": 4.1}, {"method": "PBE+D3", "program": "our DFT code", "values": {"formation energy": -1.05}, "minus_measured": {"formation energy": 0.172}, "volume_above_measured_percent": 4.5, "vCPU_hours": 0.1, "longest_run": "Our DFT code, PBE+D3 relaxation (12 atoms, 72 k-points, 10 steps): 17 s on 4 vCPUs (AMD EPYC)"}, {"method": "rev-vdW-DF2", "program": "VASP 6.6.1", "values": {"formation energy": -1.066}, "minus_measured": {"formation energy": 0.156}, "volume_above_measured_percent": 3.5}, {"method": "revPBE+D3", "program": "our DFT code", "values": {"formation energy": -0.971}, "minus_measured": {"formation energy": 0.251}, "volume_above_measured_percent": 5.1, "vCPU_hours": 0.12, "longest_run": "Our DFT code, revPBE+D3 relaxation (12 atoms, 72 k-points, 9 steps): 17 s on 4 vCPUs (AMD EPYC)"}, {"method": "rVV10", "program": "VASP 6.6.1", "values": {"formation energy": -1.06}, "minus_measured": {"formation energy": 0.162}, "volume_above_measured_percent": 5.2}, {"method": "vdW-DF-cx", "program": "VASP 6.6.1", "values": {"formation energy": -1.06}, "minus_measured": {"formation energy": 0.162}, "volume_above_measured_percent": 2.1}, {"method": "vdW-DF2", "program": "VASP 6.6.1", "values": {"formation energy": -0.937}, "minus_measured": {"formation energy": 0.285}, "volume_above_measured_percent": 11.7, "notes_on_the_results": {"notes": ["Its formation energy is from fcc Hg (space group Fm-3m, not its usual form), orthorhombic S₈ (space group Fddd) and O₂ molecules."]}}, {"method": "vdW-DF3-opt2", "program": "VASP 6.6.1", "values": {"formation energy": -1.1}, "minus_measured": {"formation energy": 0.122}, "volume_above_measured_percent": 2.6}, {"method": "BEEF-vdW, with its ensemble's spread", "program": "VASP 6.6.1", "relaxed_again_from": "r²SCAN", "uncertainty_of_the_calculation": {"formation energy": 0.13}, "values": {"formation energy": -0.945}, "minus_measured": {"formation energy": 0.277}}], "meta-GGAs": [{"method": "LAK", "program": "VASP 6.6.1", "values": {"formation energy": -1.145}, "minus_measured": {"formation energy": 0.077}, "volume_above_measured_percent": 4.1, "notes_on_the_results": {"notes": ["Its formation energy is from fcc Hg (space group Fm-3m, not its usual form), orthorhombic S₈ (space group Fddd) and O₂ molecules."]}}, {"method": "MS2", "program": "VASP 6.6.1", "values": {"formation energy": -1.022}, "minus_measured": {"formation energy": 0.2}, "volume_above_measured_percent": 2.3}, {"method": "revTPSS", "program": "VASP 6.6.1", "notes": ["In our tests this functional took one or more elements, which it isn't run on, to energies that seem too low by over 0.1 eV per atom. A compound could do the same."], "values": {"formation energy": -0.978}, "minus_measured": {"formation energy": 0.244}, "volume_above_measured_percent": 3.8}, {"method": "r²SCAN", "program": "our DFT code", "values": {"formation energy": -1.135, "cohesive energy": 3.6}, "minus_measured": {"formation energy": 0.087, "cohesive energy": 0.07}, "volume_above_measured_percent": 2.0, "vCPU_hours": 0.14, "longest_run": "Our DFT code, r²SCAN relaxation (12 atoms, 240 k-points, 2 steps): 27 s on 4 vCPUs (Intel Xeon Platinum 8488C)"}, {"method": "r²SCAN", "program": "VASP 6.6.1", "values": {"formation energy": -1.131, "cohesive energy": 3.56}, "minus_measured": {"formation energy": 0.091, "cohesive energy": 0.03}, "volume_above_measured_percent": 1.9}, {"method": "r²SCAN", "program": "ABINIT 10.8.3", "notes": ["With this program's PAW files, the formation energies of some oxides, nitrides and fluorides lay 0.04 to 0.07 eV per atom from another program's in tests."], "values": {"formation energy": -1.104}, "minus_measured": {"formation energy": 0.118}, "volume_above_measured_percent": 2.0}, {"method": "r²SCAN+D3", "program": "our DFT code", "values": {"formation energy": -1.168}, "minus_measured": {"formation energy": 0.054}, "volume_above_measured_percent": 0.5, "vCPU_hours": 0.092, "longest_run": "Our DFT code, r²SCAN+D3 single point with band energies (12 atoms, 72 k-points, bands at 103 k-points): 18 s on 4 vCPUs (AMD EPYC)"}, {"method": "r²SCAN+D4", "program": "our DFT code", "values": {"formation energy": -1.175}, "minus_measured": {"formation energy": 0.047}, "volume_above_measured_percent": 0.7, "vCPU_hours": 0.093, "longest_run": "Our DFT code, r²SCAN+D4 relaxation (12 atoms, 72 k-points, 7 steps): 19 s on 4 vCPUs (Intel Xeon)"}, {"method": "r²SCAN+rVV10", "program": "our DFT code", "values": {"formation energy": -1.189, "cohesive energy": 3.73}, "minus_measured": {"formation energy": 0.033, "cohesive energy": 0.2}, "volume_above_measured_percent": -0.2, "vCPU_hours": 0.12, "longest_run": "Our DFT code, r²SCAN+rVV10 relaxation (12 atoms, 72 k-points, 7 steps): 19 s on 4 vCPUs (Intel Xeon)"}, {"method": "SCAN", "program": "VASP 6.6.1", "values": {"formation energy": -1.131}, "minus_measured": {"formation energy": 0.091}, "volume_above_measured_percent": 1.6}, {"method": "r²SCAN+rVV10, corrected for spin–orbit coupling", "program": "our DFT code", "structure_from": "r²SCAN+rVV10", "spin_orbit_shift_from": {"formation energy": "r²SCAN+rVV10+SOC in our DFT code", "cohesive energy": "r²SCAN+rVV10+SOC in our DFT code"}, "values": {"formation energy": -1.179}, "minus_measured": {"formation energy": 0.043}, "vCPU_hours": 0.027, "longest_run": "Our DFT code, r²SCAN+rVV10+SOC single point with band energies (12 atoms, 36 k-points, bands at 13 k-points): 6 s on 16 vCPUs (AMD EPYC)"}, {"method": "r²SCAN, corrected for spin–orbit coupling", "program": "our DFT code", "structure_from": "r²SCAN", "spin_orbit_shift_from": {"formation energy": "r²SCAN+SOC in our DFT code", "cohesive energy": "r²SCAN+SOC in our DFT code"}, "values": {"formation energy": -1.126}, "minus_measured": {"formation energy": 0.096}, "vCPU_hours": 0.028, "longest_run": "Our DFT code, r²SCAN+SOC single point with band energies (12 atoms, 36 k-points, bands at 14 k-points): 25 s on 4 vCPUs (Intel Xeon Platinum 8488C)"}], "hybrid functionals": [{"method": "B3LYP", "program": "our DFT code", "values": {"formation energy": -0.978}, "minus_measured": {"formation energy": 0.244}, "volume_above_measured_percent": 8.7, "vCPU_hours": 0.57, "longest_run": "Our DFT code, B3LYP relaxation (12 atoms, 32 k-points, 10 steps): 72 s on 16 vCPUs (AMD EPYC)"}, {"method": "HSE06", "program": "our DFT code", "values": {"formation energy": -1.071}, "minus_measured": {"formation energy": 0.151}, "volume_above_measured_percent": 4.6, "vCPU_hours": 0.44, "longest_run": "Our DFT code, HSE06 relaxation (12 atoms, 32 k-points, 9 steps): 30 s on 16 vCPUs (AMD EPYC)"}, {"method": "HSE06", "program": "VASP 6.6.1", "values": {"formation energy": -1.077}, "minus_measured": {"formation energy": 0.145}, "volume_above_measured_percent": 4.0}, {"method": "HSE06+D3", "program": "our DFT code", "values": {"formation energy": -1.123}, "minus_measured": {"formation energy": 0.099}, "volume_above_measured_percent": 0.3, "vCPU_hours": 0.32, "longest_run": "Our DFT code, HSE06+D3 relaxation (12 atoms, 32 k-points, 7 steps): 27 s on 16 vCPUs (AMD EPYC)"}, {"method": "HSEsol", "program": "our DFT code", "values": {"formation energy": -1.157}, "minus_measured": {"formation energy": 0.065}, "volume_above_measured_percent": -0.4, "vCPU_hours": 0.84, "longest_run": "Our DFT code, HSEsol relaxation (12 atoms, 32 k-points, 9 steps): 2.1 min on 16 vCPUs (AMD EPYC)"}, {"method": "PBE0", "program": "our DFT code", "values": {"formation energy": -1.078}, "minus_measured": {"formation energy": 0.144}, "volume_above_measured_percent": 4.2, "vCPU_hours": 0.38, "longest_run": "Our DFT code, PBE0 relaxation (12 atoms, 32 k-points, 9 steps): 32 s on 16 vCPUs (AMD EPYC)"}, {"method": "r²SCAN0", "program": "our DFT code", "values": {"formation energy": -1.178}, "minus_measured": {"formation energy": 0.044}, "volume_above_measured_percent": 0.1, "vCPU_hours": 0.37, "longest_run": "Our DFT code, r²SCAN0 relaxation (12 atoms, 32 k-points, 10 steps): 32 s on 16 vCPUs (AMD EPYC)"}, {"method": "r²SCANh", "program": "our DFT code", "values": {"formation energy": -1.15}, "minus_measured": {"formation energy": 0.072}, "volume_above_measured_percent": 1.2, "vCPU_hours": 0.37, "longest_run": "Our DFT code, r²SCANh relaxation (12 atoms, 32 k-points, 9 steps): 36 s on 16 vCPUs (AMD EPYC)"}, {"method": "HSE06, corrected for spin–orbit coupling", "program": "our DFT code", "structure_from": "HSE06", "spin_orbit_shift_from": {"formation energy": "r²SCAN+SOC in our DFT code"}, "values": {"formation energy": -1.062}, "minus_measured": {"formation energy": 0.16}, "vCPU_hours": 0.28, "longest_run": "Our DFT code, HSE06+SOC single point with band energies (12 atoms, 24 k-points, bands at 1 k-point): 55 s on 16 vCPUs (AMD EPYC)"}], "the RPA": [{"method": "RPA", "program": "VASP 6.6.1", "structure_from": "r²SCAN", "uncertainty_of_the_calculation": {"formation energy": 0.03, "cohesive energy": 0.05}, "notes": ["The RPA's orbitals, r²SCAN's and not PBEsol's, were chosen here partly because they matched measured energies and volumes slightly better, in tests that may have included this crystal."], "values": {"formation energy": -1.12, "cohesive energy": 3.28}, "minus_measured": {"formation energy": 0.1, "cohesive energy": -0.25}}], "quantum Monte Carlo and coupled clusters": [{"method": "AFQMC", "program": "Our DFT code; VASP 6.6.1", "structure_from": "r²SCAN", "uncertainty_of_the_calculation": {"cohesive energy": 0.1}, "notes": ["Our DFT code calculated the energy by auxiliary-field quantum Monte Carlo (AFQMC) for the structure that r²SCAN relaxed, in a supercell of 12 atoms at one k-point, with a basis made from PBEsol's orbitals. VASP carried it to the infinite crystal by the random-phase approximation (RPA) on Hartree–Fock orbitals."], "values": {"cohesive energy": 3.56}, "minus_measured": {"cohesive energy": 0.03}}]}, "without_a_value": [{"methods": ["AM05 in VASP"], "why": "It ran, and gave no value of this that we count. Its report says: Elemental S couldn't be calculated in AM05, so there is no formation energy."}, {"methods": ["r²SCAN-L in VASP"], "why": "Our set-up doesn't run it."}, {"methods": ["OFR2 in VASP"], "why": "Our set-up doesn't run it."}, {"methods": ["diffusion Monte Carlo on cohesion, on r²SCAN in our DFT code"], "why": "Our set-up doesn't run it: This tool has no energy for a free atom of Hg."}]}